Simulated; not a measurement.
{"formula": "C", "space_group": "Fd-3m", "property": "stiffness", "units": {"bulk modulus": "GPa", "isotropic shear modulus": "GPa", "isotropic Young's modulus": "GPa", "elastic constant C₁₁": "GPa", "elastic constant C₁₂": "GPa", "elastic constant C₄₄": "GPa", "hardness": "GPa"}, "notes": ["Crystals usually soften as they warm, so a modulus that is measured at room temperature tends to lie below the true one at 0 K.", "A hardness depends on the load, and on the sample's defects and grain size.", "The starting structure is a measured one from the Crystallography Open Database, with 2 atoms in the primitive cell.", "A method without structure_from relaxed the crystal itself. Its time sums all of its runs on this crystal, with any search of magnetic orders. A method with structure_from starts from that ground state, whose runs its time leaves out, and so does one with relaxed_again_from, which then relaxes the crystal by its own method. Runs on elements and free atoms, which many crystals share, are mostly left out too. Machines differ, so like runs' times can differ severalfold. K-points are counted before symmetry."], "measured": [{"quantity": "bulk modulus", "value": 441.8, "conditions": "by GHz ultrasonic interferometry, on a single crystal", "source": "quoted by Liu et al., Scientific Reports, 2017"}, {"quantity": "isotropic shear modulus", "value": 532.6, "conditions": "a Hill average of the elastic constants, by GHz ultrasonic interferometry, on a single crystal", "source": "quoted by Liu et al., Scientific Reports, 2017"}, {"quantity": "isotropic Young's modulus", "value": 1140, "conditions": "a Hill average of the elastic constants, by GHz ultrasonic interferometry, on a single crystal", "source": "quoted by Liu et al., Scientific Reports, 2017"}, {"quantity": "isotropic Poisson's ratio", "value": 0.0691, "conditions": "from the elastic constants, on single crystals", "source": "assessed by Klein and Cardinale, Diamond and Related Materials, 1993"}, {"quantity": "elastic constant C₁₁", "value": 1079, "conditions": "at room temperature, by resonant ultrasound spectroscopy, on a single crystal", "source": "quoted by Tanigaki et al., Nature Communications, 2013"}, {"quantity": "elastic constant C₁₂", "value": 126.6, "conditions": "at room temperature, by resonant ultrasound spectroscopy, on a single crystal", "source": "quoted by Tanigaki et al., Nature Communications, 2013"}, {"quantity": "elastic constant C₄₄", "value": 577.6, "conditions": "at room temperature, by resonant ultrasound spectroscopy, on a single crystal", "source": "quoted by Tanigaki et al., Nature Communications, 2013"}, {"quantity": "slope of the bulk modulus with pressure", "value": 4, "conditions": "give or take 0.7, by ultrasonic measurements under pressure", "source": "quoted by Datchi et al., arXiv:cond-mat/0702656, 2007"}, {"quantity": "hardness", "value": 96, "conditions": "a Vickers hardness", "source": "quoted by Zhou et al., arXiv:0912.4942, 2009"}], "calculated": {"learned potentials": [{"method": "PET-MAD, Reuss's bound at 300 K, on a structure that the potential relaxed and DFT didn't", "program": "the learned potential PET-MAD", "relaxed_again_from": "r²SCAN", "calculation": "quasi-harmonic phonons in a learned potential", "values": {"bulk modulus": 402}, "details": {"bulk modulus": "and 415.1 at 0 K without vibrations"}, "minus_measured": {"bulk modulus": -40}, "vCPU_hours": 0.061, "longest_run": "The learned potential PET-MAD, relaxation, and quasi-harmonic phonons in supercells (2-atom unit cell): 40 s on 4 vCPUs (AMD EPYC)"}, {"method": "PET-OMAD, Reuss's bound at 300 K, on a structure that the potential relaxed and DFT didn't", "program": "the learned potential PET-OMAD", "relaxed_again_from": "r²SCAN", "calculation": "quasi-harmonic phonons in a learned potential", "values": {"bulk modulus": 407}, "details": {"bulk modulus": "and 425.2 at 0 K without vibrations"}, "minus_measured": {"bulk modulus": -35}, "vCPU_hours": 0.06, "longest_run": "The learned potential PET-OMAD, relaxation, and quasi-harmonic phonons in supercells (2-atom unit cell): 43 s on 4 vCPUs (AMD EPYC)"}, {"method": "PET-OMat, Reuss's bound at 300 K, on a structure that the potential relaxed and DFT didn't", "program": "the learned potential PET-OMat", "relaxed_again_from": "r²SCAN", "calculation": "quasi-harmonic phonons in a learned potential", "values": {"bulk modulus": 411}, "details": {"bulk modulus": "and 425.3 at 0 K without vibrations"}, "minus_measured": {"bulk modulus": -31}, "vCPU_hours": 0.052, "longest_run": "The learned potential PET-OMat, relaxation, and quasi-harmonic phonons in supercells (2-atom unit cell): 40 s on 4 vCPUs (AMD EPYC)"}], "the local density approximation": [{"method": "LDA", "program": "our DFT code", "structure_from": "LDA", "calculation": "small strains", "values": {"bulk modulus": 468, "isotropic shear modulus": 544, "isotropic Young's modulus": 1176, "isotropic Poisson's ratio": 0.0809, "elastic constant C₁₁": 1105, "elastic constant C₁₂": 149, "elastic constant C₄₄": 594}, "minus_measured": {"bulk modulus": 26, "isotropic shear modulus": 11, "isotropic Young's modulus": 36, "isotropic Poisson's ratio": 0.0118, "elastic constant C₁₁": 26, "elastic constant C₁₂": 22, "elastic constant C₄₄": 16}, "vCPU_hours": 0.0044, "longest_run": "Our DFT code, LDA relaxation in a fixed cell for the elastic constants (2 atoms, 12×12×12 k-mesh, 3 steps): 2 s on 4 vCPUs (Intel Xeon)"}], "GGAs": [{"method": "AM05", "program": "VASP 6.6.1", "structure_from": "AM05", "calculation": "small strains", "values": {"bulk modulus": 452, "isotropic shear modulus": 531, "isotropic Young's modulus": 1146, "isotropic Poisson's ratio": 0.078, "elastic constant C₁₁": 1075, "elastic constant C₁₂": 141, "elastic constant C₄₄": 579}, "minus_measured": {"bulk modulus": 10, "isotropic shear modulus": -2, "isotropic Young's modulus": 6, "isotropic Poisson's ratio": 0.0089, "elastic constant C₁₁": -4, "elastic constant C₁₂": 14, "elastic constant C₄₄": 1}}, {"method": "BLYP", "program": "our DFT code", "structure_from": "BLYP", "calculation": "small strains", "values": {"bulk modulus": 407, "isotropic shear modulus": 502, "isotropic Young's modulus": 1067, "isotropic Poisson's ratio": 0.0635, "elastic constant C₁₁": 1024, "elastic constant C₁₂": 98.9, "elastic constant C₄₄": 529}, "minus_measured": {"bulk modulus": -35, "isotropic shear modulus": -31, "isotropic Young's modulus": -73, "isotropic Poisson's ratio": -0.0056, "elastic constant C₁₁": -55, "elastic constant C₁₂": -27.7, "elastic constant C₄₄": -49}, "vCPU_hours": 0.0056, "longest_run": "Our DFT code, BLYP relaxation in a fixed cell for the elastic constants (2 atoms, 12×12×12 k-mesh, 2 steps): 3 s on 4 vCPUs (Intel Xeon)"}, {"method": "PBE", "program": "our DFT code", "structure_from": "PBE", "calculation": "small strains", "values": {"bulk modulus": 434, "isotropic shear modulus": 518, "isotropic Young's modulus": 1111, "isotropic Poisson's ratio": 0.0729, "elastic constant C₁₁": 1051, "elastic constant C₁₂": 125, "elastic constant C₄₄": 558}, "minus_measured": {"bulk modulus": -8, "isotropic shear modulus": -15, "isotropic Young's modulus": -29, "isotropic Poisson's ratio": 0.0038, "elastic constant C₁₁": -28, "elastic constant C₁₂": -2, "elastic constant C₄₄": -20}, "vCPU_hours": 0.0033, "longest_run": "Our DFT code, PBE relaxation in a fixed cell for the elastic constants (2 atoms, 12×12×12 k-mesh, 3 steps): 2 s on 4 vCPUs (Intel Xeon)"}, {"method": "PBEsol", "program": "our DFT code", "structure_from": "PBEsol", "calculation": "small strains", "values": {"bulk modulus": 451, "isotropic shear modulus": 527, "isotropic Young's modulus": 1138, "isotropic Poisson's ratio": 0.0789, "elastic constant C₁₁": 1071, "elastic constant C₁₂": 140, "elastic constant C₄₄": 574}, "minus_measured": {"bulk modulus": 9, "isotropic shear modulus": -6, "isotropic Young's modulus": -2, "isotropic Poisson's ratio": 0.0098, "elastic constant C₁₁": -8, "elastic constant C₁₂": 13, "elastic constant C₄₄": -4}, "vCPU_hours": 0.0022, "longest_run": "Our DFT code, PBEsol relaxation in a fixed cell for the elastic constants (2 atoms, 12×12×12 k-mesh, 3 steps): 1 s on 4 vCPUs (Intel Xeon)"}, {"method": "PBEsol, Reuss's bound at 300 K, on the crystal relaxed again in that", "program": "Our DFT code; the learned potential PET-OMAD; the learned potential PET-MAD; the learned potential PET-OMat", "relaxed_again_from": "r²SCAN", "calculation": "quasi-harmonic phonons", "notes": ["Learned potentials only chose its wavevectors and screened its stability."], "caution": "Some of these results are doubtful; see the notes after them.", "values": {"bulk modulus": 435}, "details": {"bulk modulus": "and 450.4 at 0 K without vibrations"}, "minus_measured": {"bulk modulus": -7}, "vCPU_hours": 0.28, "longest_run": "Our DFT code, PBEsol single point (8 atoms, 216 k-points): 14 s on 4 vCPUs (Intel Xeon)", "notes_on_the_results": {"notes": ["At 100 K these wavevectors give 0.0, which may be far off, since they stand poorly for the lowest modes."]}}, {"method": "revPBE", "program": "our DFT code", "structure_from": "revPBE", "calculation": "small strains", "values": {"bulk modulus": 423, "isotropic shear modulus": 510, "isotropic Young's modulus": 1090, "isotropic Poisson's ratio": 0.07, "elastic constant C₁₁": 1033, "elastic constant C₁₂": 117, "elastic constant C₄₄": 547}, "minus_measured": {"bulk modulus": -19, "isotropic shear modulus": -23, "isotropic Young's modulus": -50, "isotropic Poisson's ratio": 0.0009, "elastic constant C₁₁": -46, "elastic constant C₁₂": -10, "elastic constant C₄₄": -31}, "vCPU_hours": 0.0078, "longest_run": "Our DFT code, revPBE relaxation in a fixed cell for the elastic constants (2 atoms, 12×12×12 k-mesh, 3 steps): 5 s on 4 vCPUs (Intel Xeon)"}, {"method": "RPBE", "program": "our DFT code", "structure_from": "RPBE", "calculation": "small strains", "values": {"bulk modulus": 419, "isotropic shear modulus": 507, "isotropic Young's modulus": 1084, "isotropic Poisson's ratio": 0.0689, "elastic constant C₁₁": 1027, "elastic constant C₁₂": 115, "elastic constant C₄₄": 544}, "minus_measured": {"bulk modulus": -23, "isotropic shear modulus": -26, "isotropic Young's modulus": -56, "isotropic Poisson's ratio": -0.0002, "elastic constant C₁₁": -52, "elastic constant C₁₂": -12, "elastic constant C₄₄": -34}, "vCPU_hours": 0.0033, "longest_run": "Our DFT code, RPBE relaxation in a fixed cell for the elastic constants (2 atoms, 12×12×12 k-mesh, 3 steps): 2 s on 4 vCPUs (Intel Xeon)"}], "GGAs with dispersion forces": [{"method": "BEEF-vdW", "program": "VASP 6.6.1", "structure_from": "BEEF-vdW", "calculation": "small strains", "values": {"bulk modulus": 430, "isotropic shear modulus": 524, "isotropic Young's modulus": 1117, "isotropic Poisson's ratio": 0.0667, "elastic constant C₁₁": 1058, "elastic constant C₁₂": 116, "elastic constant C₄₄": 562}, "minus_measured": {"bulk modulus": -12, "isotropic shear modulus": -9, "isotropic Young's modulus": -23, "isotropic Poisson's ratio": -0.0024, "elastic constant C₁₁": -21, "elastic constant C₁₂": -11, "elastic constant C₄₄": -16}}, {"method": "optB86b-vdW", "program": "VASP 6.6.1", "structure_from": "optB86b-vdW", "calculation": "small strains", "values": {"bulk modulus": 437, "isotropic shear modulus": 519, "isotropic Young's modulus": 1115, "isotropic Poisson's ratio": 0.0747, "elastic constant C₁₁": 1052, "elastic constant C₁₂": 129, "elastic constant C₄₄": 561}, "minus_measured": {"bulk modulus": -5, "isotropic shear modulus": -14, "isotropic Young's modulus": -25, "isotropic Poisson's ratio": 0.0056, "elastic constant C₁₁": -27, "elastic constant C₁₂": 2, "elastic constant C₄₄": -17}}, {"method": "optB88-vdW", "program": "VASP 6.6.1", "structure_from": "optB88-vdW", "calculation": "small strains", "values": {"bulk modulus": 431, "isotropic shear modulus": 516, "isotropic Young's modulus": 1107, "isotropic Poisson's ratio": 0.0717, "elastic constant C₁₁": 1050, "elastic constant C₁₂": 121, "elastic constant C₄₄": 554}, "minus_measured": {"bulk modulus": -11, "isotropic shear modulus": -17, "isotropic Young's modulus": -33, "isotropic Poisson's ratio": 0.0026, "elastic constant C₁₁": -29, "elastic constant C₁₂": -6, "elastic constant C₄₄": -24}}, {"method": "PBE+D3", "program": "our DFT code", "structure_from": "PBE+D3", "calculation": "small strains", "values": {"bulk modulus": 442, "isotropic shear modulus": 529, "isotropic Young's modulus": 1135, "isotropic Poisson's ratio": 0.0722, "elastic constant C₁₁": 1068, "elastic constant C₁₂": 130, "elastic constant C₄₄": 574}, "minus_measured": {"bulk modulus": 0, "isotropic shear modulus": -4, "isotropic Young's modulus": -5, "isotropic Poisson's ratio": 0.0031, "elastic constant C₁₁": -11, "elastic constant C₁₂": 3, "elastic constant C₄₄": -4}, "vCPU_hours": 0.011, "longest_run": "Our DFT code, PBE+D3 relaxation in a fixed cell for the elastic constants (2 atoms, 12×12×12 k-mesh, 3 steps): 8 s on 4 vCPUs (Intel Xeon)"}, {"method": "rev-vdW-DF2", "program": "VASP 6.6.1", "structure_from": "rev-vdW-DF2", "calculation": "small strains", "values": {"bulk modulus": 438, "isotropic shear modulus": 520, "isotropic Young's modulus": 1117, "isotropic Poisson's ratio": 0.0748, "elastic constant C₁₁": 1054, "elastic constant C₁₂": 130, "elastic constant C₄₄": 562}, "minus_measured": {"bulk modulus": -4, "isotropic shear modulus": -13, "isotropic Young's modulus": -23, "isotropic Poisson's ratio": 0.0057, "elastic constant C₁₁": -25, "elastic constant C₁₂": 3, "elastic constant C₄₄": -16}}, {"method": "revPBE+D3", "program": "our DFT code", "structure_from": "revPBE+D3", "calculation": "small strains", "values": {"bulk modulus": 441, "isotropic shear modulus": 534, "isotropic Young's modulus": 1141, "isotropic Poisson's ratio": 0.069, "elastic constant C₁₁": 1069, "elastic constant C₁₂": 127, "elastic constant C₄₄": 580}, "minus_measured": {"bulk modulus": -1, "isotropic shear modulus": 1, "isotropic Young's modulus": 1, "isotropic Poisson's ratio": -0.0001, "elastic constant C₁₁": -10, "elastic constant C₁₂": 0, "elastic constant C₄₄": 2}, "vCPU_hours": 0.0067, "longest_run": "Our DFT code, revPBE+D3 relaxation in a fixed cell for the elastic constants (2 atoms, 12×12×12 k-mesh, 3 steps): 5 s on 4 vCPUs (Intel Xeon)"}, {"method": "rVV10", "program": "VASP 6.6.1", "structure_from": "rVV10", "calculation": "small strains", "values": {"bulk modulus": 426, "isotropic shear modulus": 515, "isotropic Young's modulus": 1101, "isotropic Poisson's ratio": 0.0691, "elastic constant C₁₁": 1046, "elastic constant C₁₂": 116, "elastic constant C₄₄": 551}, "minus_measured": {"bulk modulus": -16, "isotropic shear modulus": -18, "isotropic Young's modulus": -39, "isotropic Poisson's ratio": 0.0, "elastic constant C₁₁": -33, "elastic constant C₁₂": -11, "elastic constant C₄₄": -27}}, {"method": "vdW-DF-cx", "program": "VASP 6.6.1", "structure_from": "vdW-DF-cx", "calculation": "small strains", "values": {"bulk modulus": 440, "isotropic shear modulus": 519, "isotropic Young's modulus": 1118, "isotropic Poisson's ratio": 0.0766, "elastic constant C₁₁": 1053, "elastic constant C₁₂": 134, "elastic constant C₄₄": 564}, "minus_measured": {"bulk modulus": -2, "isotropic shear modulus": -14, "isotropic Young's modulus": -22, "isotropic Poisson's ratio": 0.0075, "elastic constant C₁₁": -26, "elastic constant C₁₂": 7, "elastic constant C₄₄": -14}}, {"method": "vdW-DF2", "program": "VASP 6.6.1", "structure_from": "vdW-DF2", "calculation": "small strains", "values": {"bulk modulus": 400, "isotropic shear modulus": 498, "isotropic Young's modulus": 1056, "isotropic Poisson's ratio": 0.0606, "elastic constant C₁₁": 1018, "elastic constant C₁₂": 91.8, "elastic constant C₄₄": 522}, "minus_measured": {"bulk modulus": -42, "isotropic shear modulus": -35, "isotropic Young's modulus": -84, "isotropic Poisson's ratio": -0.0085, "elastic constant C₁₁": -61, "elastic constant C₁₂": -34.8, "elastic constant C₄₄": -56}}, {"method": "vdW-DF3-opt2", "program": "VASP 6.6.1", "structure_from": "vdW-DF3-opt2", "calculation": "small strains", "values": {"bulk modulus": 441, "isotropic shear modulus": 522, "isotropic Young's modulus": 1123, "isotropic Poisson's ratio": 0.0758, "elastic constant C₁₁": 1059, "elastic constant C₁₂": 132, "elastic constant C₄₄": 565}, "minus_measured": {"bulk modulus": -1, "isotropic shear modulus": -11, "isotropic Young's modulus": -17, "isotropic Poisson's ratio": 0.0067, "elastic constant C₁₁": -20, "elastic constant C₁₂": 5, "elastic constant C₄₄": -13}}], "meta-GGAs": [{"method": "LAK", "program": "VASP 6.6.1", "structure_from": "LAK", "calculation": "small strains", "values": {"bulk modulus": 438, "isotropic shear modulus": 561, "isotropic Young's modulus": 1179, "isotropic Poisson's ratio": 0.051, "elastic constant C₁₁": 1117, "elastic constant C₁₂": 97.6, "elastic constant C₄₄": 597}, "minus_measured": {"bulk modulus": -4, "isotropic shear modulus": 28, "isotropic Young's modulus": 39, "isotropic Poisson's ratio": -0.0181, "elastic constant C₁₁": 38, "elastic constant C₁₂": -29.0, "elastic constant C₄₄": 19}}, {"method": "MS2", "program": "VASP 6.6.1", "structure_from": "MS2", "calculation": "small strains", "values": {"bulk modulus": 466, "isotropic shear modulus": 554, "isotropic Young's modulus": 1191, "isotropic Poisson's ratio": 0.0741, "elastic constant C₁₁": 1125, "elastic constant C₁₂": 137, "elastic constant C₄₄": 598}, "minus_measured": {"bulk modulus": 24, "isotropic shear modulus": 21, "isotropic Young's modulus": 51, "isotropic Poisson's ratio": 0.005, "elastic constant C₁₁": 46, "elastic constant C₁₂": 10, "elastic constant C₄₄": 20}}, {"method": "OFR2", "program": "VASP 6.6.1", "structure_from": "OFR2", "calculation": "small strains", "values": {"bulk modulus": 433, "isotropic shear modulus": 515, "isotropic Young's modulus": 1107, "isotropic Poisson's ratio": 0.0738, "elastic constant C₁₁": 1046, "elastic constant C₁₂": 126, "elastic constant C₄₄": 556}, "minus_measured": {"bulk modulus": -9, "isotropic shear modulus": -18, "isotropic Young's modulus": -33, "isotropic Poisson's ratio": 0.0047, "elastic constant C₁₁": -33, "elastic constant C₁₂": -1, "elastic constant C₄₄": -22}}, {"method": "revTPSS", "program": "VASP 6.6.1", "structure_from": "revTPSS", "calculation": "small strains", "values": {"bulk modulus": 440, "isotropic shear modulus": 521, "isotropic Young's modulus": 1120, "isotropic Poisson's ratio": 0.0754, "elastic constant C₁₁": 1053, "elastic constant C₁₂": 133, "elastic constant C₄₄": 565}, "minus_measured": {"bulk modulus": -2, "isotropic shear modulus": -12, "isotropic Young's modulus": -20, "isotropic Poisson's ratio": 0.0063, "elastic constant C₁₁": -26, "elastic constant C₁₂": 6, "elastic constant C₄₄": -13}}, {"method": "r²SCAN", "program": "our DFT code", "structure_from": "r²SCAN", "calculation": "small strains", "values": {"bulk modulus": 451, "isotropic shear modulus": 548, "isotropic Young's modulus": 1171, "isotropic Poisson's ratio": 0.0673, "elastic constant C₁₁": 1112, "elastic constant C₁₂": 120, "elastic constant C₄₄": 587}, "minus_measured": {"bulk modulus": 9, "isotropic shear modulus": 15, "isotropic Young's modulus": 31, "isotropic Poisson's ratio": -0.0018, "elastic constant C₁₁": 33, "elastic constant C₁₂": -7, "elastic constant C₄₄": 9}, "vCPU_hours": 0.011, "longest_run": "Our DFT code, r²SCAN relaxation in a fixed cell for the elastic constants (2 atoms, 12×12×12 k-mesh, 3 steps): 8 s on 4 vCPUs (Intel Xeon)"}, {"method": "r²SCAN", "program": "VASP 6.6.1", "structure_from": "r²SCAN", "calculation": "small strains", "values": {"bulk modulus": 453, "isotropic shear modulus": 551, "isotropic Young's modulus": 1176, "isotropic Poisson's ratio": 0.0671, "elastic constant C₁₁": 1116, "elastic constant C₁₂": 121, "elastic constant C₄₄": 590}, "minus_measured": {"bulk modulus": 11, "isotropic shear modulus": 18, "isotropic Young's modulus": 36, "isotropic Poisson's ratio": -0.002, "elastic constant C₁₁": 37, "elastic constant C₁₂": -6, "elastic constant C₄₄": 12}}, {"method": "r²SCAN+D3", "program": "our DFT code", "structure_from": "r²SCAN+D3", "calculation": "small strains", "values": {"bulk modulus": 455, "isotropic shear modulus": 554, "isotropic Young's modulus": 1183, "isotropic Poisson's ratio": 0.0669, "elastic constant C₁₁": 1120, "elastic constant C₁₂": 123, "elastic constant C₄₄": 595}, "minus_measured": {"bulk modulus": 13, "isotropic shear modulus": 21, "isotropic Young's modulus": 43, "isotropic Poisson's ratio": -0.0022, "elastic constant C₁₁": 41, "elastic constant C₁₂": -4, "elastic constant C₄₄": 17}, "vCPU_hours": 0.011, "longest_run": "Our DFT code, r²SCAN+D3 relaxation in a fixed cell for the elastic constants (2 atoms, 12×12×12 k-mesh, 3 steps): 8 s on 4 vCPUs (Intel Xeon)"}, {"method": "r²SCAN+D4", "program": "our DFT code", "structure_from": "r²SCAN+D4", "calculation": "small strains", "values": {"bulk modulus": 455, "isotropic shear modulus": 553, "isotropic Young's modulus": 1181, "isotropic Poisson's ratio": 0.0675, "elastic constant C₁₁": 1120, "elastic constant C₁₂": 123, "elastic constant C₄₄": 593}, "minus_measured": {"bulk modulus": 13, "isotropic shear modulus": 20, "isotropic Young's modulus": 41, "isotropic Poisson's ratio": -0.0016, "elastic constant C₁₁": 41, "elastic constant C₁₂": -4, "elastic constant C₄₄": 15}, "vCPU_hours": 0.01, "longest_run": "Our DFT code, r²SCAN+D4 relaxation in a fixed cell for the elastic constants (2 atoms, 12×12×12 k-mesh, 3 steps): 3 s on 4 vCPUs (Intel Xeon)"}, {"method": "r²SCAN+rVV10", "program": "our DFT code", "structure_from": "r²SCAN+rVV10", "calculation": "small strains", "values": {"bulk modulus": 454, "isotropic shear modulus": 550, "isotropic Young's modulus": 1175, "isotropic Poisson's ratio": 0.0686, "elastic constant C₁₁": 1114, "elastic constant C₁₂": 124, "elastic constant C₄₄": 590}, "minus_measured": {"bulk modulus": 12, "isotropic shear modulus": 17, "isotropic Young's modulus": 35, "isotropic Poisson's ratio": -0.0005, "elastic constant C₁₁": 35, "elastic constant C₁₂": -3, "elastic constant C₄₄": 12}, "vCPU_hours": 0.0067, "longest_run": "Our DFT code, r²SCAN+rVV10 relaxation in a fixed cell for the elastic constants (2 atoms, 12×12×12 k-mesh, 3 steps): 3 s on 4 vCPUs (Intel Xeon)"}, {"method": "r²SCAN, Reuss's bound at 300 K", "program": "Our DFT code; the learned potential PET-OMAD; the learned potential PET-MAD; the learned potential PET-OMat", "structure_from": "r²SCAN", "calculation": "quasi-harmonic phonons", "notes": ["Learned potentials only chose its wavevectors and screened its stability."], "caution": "Some of these results are doubtful; see the notes after them.", "values": {"bulk modulus": 436}, "details": {"bulk modulus": "and 450.8 at 0 K without vibrations"}, "minus_measured": {"bulk modulus": -6}, "vCPU_hours": 0.35, "longest_run": "Our DFT code, r²SCAN single point (8 atoms, 216 k-points): 25 s on 4 vCPUs (Intel Xeon)", "notes_on_the_results": {"notes": ["At 100 K these wavevectors give 0.0, which may be far off, since they stand poorly for the lowest modes."]}}, {"method": "SCAN", "program": "VASP 6.6.1", "structure_from": "SCAN", "calculation": "small strains", "values": {"bulk modulus": 467, "isotropic shear modulus": 558, "isotropic Young's modulus": 1197, "isotropic Poisson's ratio": 0.0724, "elastic constant C₁₁": 1137, "elastic constant C₁₂": 131, "elastic constant C₄₄": 598}, "minus_measured": {"bulk modulus": 25, "isotropic shear modulus": 25, "isotropic Young's modulus": 57, "isotropic Poisson's ratio": 0.0033, "elastic constant C₁₁": 58, "elastic constant C₁₂": 4, "elastic constant C₄₄": 20}}], "hybrid functionals": [{"method": "B3LYP", "program": "our DFT code", "structure_from": "B3LYP", "calculation": "small strains in a hybrid", "notes": ["Our DFT code strained the relaxed crystal in B3LYP. Its stresses are corrected for a coarse k-mesh by runs of r²SCAN."], "values": {"bulk modulus": 444, "isotropic shear modulus": 546, "isotropic Young's modulus": 1161, "isotropic Poisson's ratio": 0.0638, "elastic constant C₁₁": 1107, "elastic constant C₁₂": 112, "elastic constant C₄₄": 581}, "minus_measured": {"bulk modulus": 2, "isotropic shear modulus": 13, "isotropic Young's modulus": 21, "isotropic Poisson's ratio": -0.0053, "elastic constant C₁₁": 28, "elastic constant C₁₂": -15, "elastic constant C₄₄": 3}, "vCPU_hours": 0.051, "longest_run": "Our DFT code, B3LYP relaxation in a fixed cell for the elastic constants (2 atoms, 6×6×6 k-mesh, 1 step): 7 s on 16 vCPUs (AMD EPYC)"}, {"method": "HSE06", "program": "our DFT code", "structure_from": "HSE06", "calculation": "small strains in HSE06", "notes": ["Our DFT code strained the relaxed crystal in HSE06. Its stresses are corrected for a coarse k-mesh by runs of r²SCAN."], "values": {"bulk modulus": 470, "isotropic shear modulus": 563, "isotropic Young's modulus": 1207, "isotropic Poisson's ratio": 0.0723, "elastic constant C₁₁": 1137, "elastic constant C₁₂": 137, "elastic constant C₄₄": 609}, "minus_measured": {"bulk modulus": 28, "isotropic shear modulus": 30, "isotropic Young's modulus": 67, "isotropic Poisson's ratio": 0.0032, "elastic constant C₁₁": 58, "elastic constant C₁₂": 10, "elastic constant C₄₄": 31}, "vCPU_hours": 0.04, "longest_run": "Our DFT code, r²SCAN relaxation in a fixed cell for the elastic constants (2 atoms, 12×12×12 k-mesh, 3 steps): 8 s on 4 vCPUs (Intel Xeon)"}, {"method": "HSE06+D3", "program": "our DFT code", "structure_from": "HSE06+D3", "calculation": "small strains in HSE06", "notes": ["Our DFT code strained the relaxed crystal in HSE06+D3. Its stresses are corrected for a coarse k-mesh by runs of r²SCAN+rVV10."], "values": {"bulk modulus": 478, "isotropic shear modulus": 573, "isotropic Young's modulus": 1228, "isotropic Poisson's ratio": 0.0718, "elastic constant C₁₁": 1152, "elastic constant C₁₂": 141, "elastic constant C₄₄": 623}, "minus_measured": {"bulk modulus": 36, "isotropic shear modulus": 40, "isotropic Young's modulus": 88, "isotropic Poisson's ratio": 0.0027, "elastic constant C₁₁": 73, "elastic constant C₁₂": 14, "elastic constant C₄₄": 45}, "vCPU_hours": 0.078, "longest_run": "Our DFT code, r²SCAN+rVV10 relaxation in a fixed cell for the elastic constants (2 atoms, 12×12×12 k-mesh, 4 steps): 12 s on 4 vCPUs (Intel Xeon)"}, {"method": "HSEsol", "program": "our DFT code", "structure_from": "HSEsol", "calculation": "small strains in a hybrid", "notes": ["Our DFT code strained the relaxed crystal in HSEsol. Its stresses are corrected for a coarse k-mesh by runs of r²SCAN."], "values": {"bulk modulus": 480, "isotropic shear modulus": 569, "isotropic Young's modulus": 1223, "isotropic Poisson's ratio": 0.0755, "elastic constant C₁₁": 1150, "elastic constant C₁₂": 146, "elastic constant C₄₄": 618}, "minus_measured": {"bulk modulus": 38, "isotropic shear modulus": 36, "isotropic Young's modulus": 83, "isotropic Poisson's ratio": 0.0064, "elastic constant C₁₁": 71, "elastic constant C₁₂": 19, "elastic constant C₄₄": 40}, "vCPU_hours": 0.048, "longest_run": "Our DFT code, HSEsol relaxation in a fixed cell for the elastic constants (2 atoms, 7×7×7 k-mesh, 3 steps): 4 s on 16 vCPUs (Intel Xeon)"}, {"method": "PBE0", "program": "our DFT code", "structure_from": "PBE0", "calculation": "small strains in a hybrid", "notes": ["Our DFT code strained the relaxed crystal in PBE0. Its stresses are corrected for a coarse k-mesh by runs of r²SCAN."], "values": {"bulk modulus": 471, "isotropic shear modulus": 564, "isotropic Young's modulus": 1209, "isotropic Poisson's ratio": 0.0721, "elastic constant C₁₁": 1139, "elastic constant C₁₂": 137, "elastic constant C₄₄": 610}, "minus_measured": {"bulk modulus": 29, "isotropic shear modulus": 31, "isotropic Young's modulus": 69, "isotropic Poisson's ratio": 0.003, "elastic constant C₁₁": 60, "elastic constant C₁₂": 10, "elastic constant C₄₄": 32}, "vCPU_hours": 0.043, "longest_run": "Our DFT code, PBE0 relaxation in a fixed cell for the elastic constants (2 atoms, 6×6×6 k-mesh, 3 steps): 4 s on 16 vCPUs (Intel Xeon)"}, {"method": "r²SCAN0", "program": "our DFT code", "structure_from": "r²SCAN0", "calculation": "small strains in a hybrid", "notes": ["Our DFT code strained the relaxed crystal in r²SCAN0. Its stresses are corrected for a coarse k-mesh by runs of r²SCAN."], "values": {"bulk modulus": 479, "isotropic shear modulus": 582, "isotropic Young's modulus": 1243, "isotropic Poisson's ratio": 0.0678, "elastic constant C₁₁": 1174, "elastic constant C₁₂": 132, "elastic constant C₄₄": 626}, "minus_measured": {"bulk modulus": 37, "isotropic shear modulus": 49, "isotropic Young's modulus": 103, "isotropic Poisson's ratio": -0.0013, "elastic constant C₁₁": 95, "elastic constant C₁₂": 5, "elastic constant C₄₄": 48}, "vCPU_hours": 0.046, "longest_run": "Our DFT code, r²SCAN0 relaxation in a fixed cell for the elastic constants (2 atoms, 6×6×6 k-mesh, 2 steps): 4 s on 16 vCPUs (Intel Xeon)"}, {"method": "r²SCANh", "program": "our DFT code", "structure_from": "r²SCANh", "calculation": "small strains in a hybrid", "notes": ["Our DFT code strained the relaxed crystal in r²SCANh. Its stresses are corrected for a coarse k-mesh by runs of r²SCAN."], "values": {"bulk modulus": 462, "isotropic shear modulus": 562, "isotropic Young's modulus": 1200, "isotropic Poisson's ratio": 0.0674, "elastic constant C₁₁": 1137, "elastic constant C₁₂": 125, "elastic constant C₄₄": 603}, "minus_measured": {"bulk modulus": 20, "isotropic shear modulus": 29, "isotropic Young's modulus": 60, "isotropic Poisson's ratio": -0.0017, "elastic constant C₁₁": 58, "elastic constant C₁₂": -2, "elastic constant C₄₄": 25}, "vCPU_hours": 0.043, "longest_run": "Our DFT code, r²SCANh relaxation in a fixed cell for the elastic constants (2 atoms, 6×6×6 k-mesh, 1 step): 5 s on 16 vCPUs (AMD EPYC)"}], "the RPA": [{"method": "RPA", "program": "VASP 6.6.1; our DFT code", "structure_from": "r²SCAN", "calculation": "the RPA on the bulk modulus", "uncertainty_of_the_calculation": {"bulk modulus": 15}, "values": {"bulk modulus": 453}, "minus_measured": {"bulk modulus": 11}}], "quantum Monte Carlo and coupled clusters": [{"method": "AFQMC, under hydrostatic pressure", "program": "Our DFT code; VASP 6.6.1", "structure_from": "r²SCAN", "calculation": "AFQMC on the volume", "qualified_as": {"bulk modulus": "in a supercell of 8 atoms, carried to the infinite crystal by the RPA"}, "uncertainty_of_the_calculation": {"bulk modulus": 28}, "notes": ["Our DFT code calculated the energy by auxiliary-field quantum Monte Carlo (AFQMC) at 5.10, 5.64 and 6.23 Å³ per atom, in a supercell of 8 atoms at one k-point, with a basis made from PBEsol's orbitals. VASP carried it to the infinite crystal by the random-phase approximation (RPA) on Hartree–Fock orbitals."], "values": {"bulk modulus": 453}, "minus_measured": {"bulk modulus": 11}}]}}